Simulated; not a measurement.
{"formula": "AlAs", "space_group": "F-43m", "property": "formation and cohesive energy", "units": {"formation energy": "eV per atom", "cohesive energy": "eV per atom"}, "notes": ["A measured enthalpy of formation is usually for about 298 K, and from the elements in their standard states. It includes zero-point motion and the heat that the compound and its elements take up from 0 K, which a calculated formation energy leaves out.", "A measured cohesive energy includes spin–orbit coupling, which usually lowers it, and which matters only with heavier elements. Zero-point motion, which a calculated one leaves out, lowers it too, unless that has been taken out.", "The measured volume is a single paper's, mostly at room temperature, and other papers' can differ from it by 1 or 2%.", "The starting structure is a measured one from the Crystallography Open Database, with 2 atoms in the primitive cell.", "A method without structure_from relaxed the crystal itself. Its time sums all of its runs on this crystal, with any search of magnetic orders. A method with structure_from starts from that ground state, whose runs its time leaves out, and so does one with relaxed_again_from, which then relaxes the crystal by its own method. Runs on elements and free atoms, which many crystals share, are mostly left out too. Machines differ, so like runs' times can differ severalfold. K-points are counted before symmetry."], "measured": [{"quantity": "enthalpy of formation", "value": -0.61, "conditions": "at 298 K, taken here to be of the form with space group F-43m", "source": "quoted by Stevanović et al., Physical Review B, 2012"}, {"quantity": "cohesive energy", "value": 3.82, "conditions": "with the zero-point energy taken out", "source": "quoted by Jana and Śmiga, arXiv:2611.38481, 2026"}], "calculated": {"learned potentials": [{"method": "MACE-MPA-0 (a learned potential that was trained on PBE), at its own relaxed structure and not DFT's", "program": "UPET 0.3.1; MACE 0.3.16; ASE 3.30", "values": {"formation energy": -0.487}, "minus_measured": {"formation energy": 0.123}, "vCPU_hours": 0.15, "longest_run": "The learned potentials MACE-MPA-0, PET-MAD, PET-OMat and PET-OMATPES, relaxation in each (2 atoms): 41 s on 4 vCPUs (AMD EPYC)", "time_is_shared_with": ["PET-MAD", "PET-OMATPES", "PET-OMat"]}, {"method": "PET-MAD (a learned potential that was trained on r²SCAN), at its own relaxed structure and not DFT's", "program": "UPET 0.3.1; MACE 0.3.16; ASE 3.30", "values": {"formation energy": -0.613}, "minus_measured": {"formation energy": -0.003}, "vCPU_hours": 0.15, "longest_run": "The learned potentials MACE-MPA-0, PET-MAD, PET-OMat and PET-OMATPES, relaxation in each (2 atoms): 41 s on 4 vCPUs (AMD EPYC)", "time_is_shared_with": ["PET-OMATPES", "PET-OMat", "MACE-MPA-0"]}, {"method": "PET-OMat (a learned potential that was trained on PBE), at its own relaxed structure and not DFT's", "program": "UPET 0.3.1; MACE 0.3.16; ASE 3.30", "values": {"formation energy": -0.48}, "minus_measured": {"formation energy": 0.13}, "vCPU_hours": 0.15, "longest_run": "The learned potentials MACE-MPA-0, PET-MAD, PET-OMat and PET-OMATPES, relaxation in each (2 atoms): 41 s on 4 vCPUs (AMD EPYC)", "time_is_shared_with": ["PET-MAD", "PET-OMATPES", "MACE-MPA-0"]}, {"method": "PET-OMATPES (a learned potential that was trained on r²SCAN), at its own relaxed structure and not DFT's", "program": "UPET 0.3.1; MACE 0.3.16; ASE 3.30", "values": {"formation energy": -0.622}, "minus_measured": {"formation energy": -0.012}, "vCPU_hours": 0.15, "longest_run": "The learned potentials MACE-MPA-0, PET-MAD, PET-OMat and PET-OMATPES, relaxation in each (2 atoms): 41 s on 4 vCPUs (AMD EPYC)", "time_is_shared_with": ["PET-MAD", "PET-OMat", "MACE-MPA-0"]}], "the local density approximation": [{"method": "LDA", "program": "our DFT code", "notes": ["Its PAW files were made for PBE, and in tests two programs' LDA formation energies typically differed by 0.01 eV per atom, and by 0.02 in oxides."], "values": {"formation energy": -0.472}, "minus_measured": {"formation energy": 0.138}, "volume_above_measured_percent": -1.7, "vCPU_hours": 0.01, "longest_run": "Our DFT code, LDA relaxation (2 atoms, 6×6×6 k-mesh, 4 steps): 2 s on 4 vCPUs (Intel Xeon)"}], "GGAs": [{"method": "AM05", "program": "VASP 6.6.1", "values": {"formation energy": -0.409}, "minus_measured": {"formation energy": 0.201}, "volume_above_measured_percent": 1.1}, {"method": "BLYP", "program": "our DFT code", "values": {"formation energy": -0.685}, "minus_measured": {"formation energy": -0.075}, "volume_above_measured_percent": 7.3, "vCPU_hours": 0.0078, "longest_run": "Our DFT code, BLYP relaxation (2 atoms, 6×6×6 k-mesh, 5 steps): 2 s on 4 vCPUs (Intel Xeon)"}, {"method": "PBE", "program": "VASP 6.6.1", "values": {"formation energy": -0.495}, "minus_measured": {"formation energy": 0.115}, "volume_above_measured_percent": 3.5}, {"method": "PBE", "program": "our DFT code", "values": {"formation energy": -0.488}, "minus_measured": {"formation energy": 0.122}, "volume_above_measured_percent": 3.6, "vCPU_hours": 0.021, "longest_run": "Our DFT code, PBE single point (2 atoms, 9×9×9 k-mesh): 4 s on 4 vCPUs (Intel Xeon)"}, {"method": "PBEsol", "program": "our DFT code", "values": {"formation energy": -0.437}, "minus_measured": {"formation energy": 0.173}, "volume_above_measured_percent": 0.8, "vCPU_hours": 0.0078, "longest_run": "Our DFT code, PBEsol single point (2 atoms, 6×6×6 k-mesh, spin-polarised): 1 s on 4 vCPUs (Intel Xeon)"}, {"method": "PBEsol", "program": "VASP 6.6.1", "values": {"formation energy": -0.444}, "minus_measured": {"formation energy": 0.166}, "volume_above_measured_percent": 0.8}, {"method": "revPBE", "program": "our DFT code", "values": {"formation energy": -0.467}, "minus_measured": {"formation energy": 0.143}, "volume_above_measured_percent": 5.3, "vCPU_hours": 0.0089, "longest_run": "Our DFT code, revPBE relaxation (2 atoms, 6×6×6 k-mesh, 4 steps): 2 s on 4 vCPUs (Intel Xeon)"}, {"method": "RPBE", "program": "our DFT code", "values": {"formation energy": -0.462}, "minus_measured": {"formation energy": 0.148}, "volume_above_measured_percent": 6.0, "vCPU_hours": 0.0089, "longest_run": "Our DFT code, RPBE relaxation (2 atoms, 6×6×6 k-mesh, 5 steps): 2 s on 4 vCPUs (Intel Xeon)"}], "GGAs with dispersion forces": [{"method": "BEEF-vdW", "program": "VASP 6.6.1", "values": {"formation energy": -0.495}, "minus_measured": {"formation energy": 0.115}, "volume_above_measured_percent": 4.3}, {"method": "optB86b-vdW", "program": "VASP 6.6.1", "values": {"formation energy": -0.517}, "minus_measured": {"formation energy": 0.093}, "volume_above_measured_percent": 1.9}, {"method": "optB88-vdW", "program": "VASP 6.6.1", "values": {"formation energy": -0.603}, "minus_measured": {"formation energy": 0.007}, "volume_above_measured_percent": 2.7}, {"method": "PBE+D3", "program": "our DFT code", "values": {"formation energy": -0.419}, "minus_measured": {"formation energy": 0.191}, "volume_above_measured_percent": 0.2, "vCPU_hours": 0.024, "longest_run": "Our DFT code, PBE+D3 single point (2 atoms, 6×6×6 k-mesh, spin-polarised): 6 s on 4 vCPUs (Intel Xeon)"}, {"method": "rev-vdW-DF2", "program": "VASP 6.6.1", "values": {"formation energy": -0.528}, "minus_measured": {"formation energy": 0.082}, "volume_above_measured_percent": 2.2}, {"method": "revPBE+D3", "program": "our DFT code", "values": {"formation energy": -0.362}, "minus_measured": {"formation energy": 0.248}, "volume_above_measured_percent": -1.4, "vCPU_hours": 0.012, "longest_run": "Our DFT code, revPBE+D3 relaxation (2 atoms, 6×6×6 k-mesh, 4 steps): 2 s on 4 vCPUs (Intel Xeon)"}, {"method": "rVV10", "program": "VASP 6.6.1", "values": {"formation energy": -0.499}, "minus_measured": {"formation energy": 0.111}, "volume_above_measured_percent": 5.0}, {"method": "vdW-DF-cx", "program": "VASP 6.6.1", "values": {"formation energy": -0.479}, "minus_measured": {"formation energy": 0.131}, "volume_above_measured_percent": 1.2}, {"method": "vdW-DF2", "program": "VASP 6.6.1", "values": {"formation energy": -0.672}, "minus_measured": {"formation energy": -0.062}, "volume_above_measured_percent": 9.1}, {"method": "vdW-DF3-opt2", "program": "VASP 6.6.1", "values": {"formation energy": -0.522}, "minus_measured": {"formation energy": 0.088}, "volume_above_measured_percent": 1.8}, {"method": "BEEF-vdW, with its ensemble's spread", "program": "VASP 6.6.1", "relaxed_again_from": "r²SCAN", "uncertainty_of_the_calculation": {"formation energy": 0.23}, "values": {"formation energy": -0.495}, "minus_measured": {"formation energy": 0.115}}], "meta-GGAs": [{"method": "LAK", "program": "VASP 6.6.1", "values": {"formation energy": -0.585}, "minus_measured": {"formation energy": 0.025}, "volume_above_measured_percent": 3.8}, {"method": "MS2", "program": "VASP 6.6.1", "values": {"formation energy": -0.625}, "minus_measured": {"formation energy": -0.015}, "volume_above_measured_percent": 0.2}, {"method": "OFR2", "program": "VASP 6.6.1", "notes": ["In our tests this functional took one or more elements, which it isn't run on, to energies that seem too low by over 0.1 eV per atom. A compound could do the same."], "values": {"formation energy": -0.554}, "minus_measured": {"formation energy": 0.056}, "volume_above_measured_percent": 0.1}, {"method": "revTPSS", "program": "VASP 6.6.1", "notes": ["In our tests this functional took one or more elements, which it isn't run on, to energies that seem too low by over 0.1 eV per atom. A compound could do the same."], "values": {"formation energy": -0.469}, "minus_measured": {"formation energy": 0.141}, "volume_above_measured_percent": 0.7}, {"method": "r²SCAN", "program": "our DFT code", "values": {"formation energy": -0.626, "cohesive energy": 3.86}, "minus_measured": {"formation energy": -0.016, "cohesive energy": 0.04}, "volume_above_measured_percent": 0.9, "vCPU_hours": 0.012, "longest_run": "Our DFT code, r²SCAN single point (2 atoms, 6×6×6 k-mesh, spin-polarised): 3 s on 4 vCPUs (Intel Xeon 6975P-C)", "notes_on_the_results": {"notes": ["Its formation energy is from fcc Al (space group Fm-3m) and black As (space group Cmce, not its usual form)."]}}, {"method": "r²SCAN", "program": "VASP 6.6.1", "values": {"formation energy": -0.627, "cohesive energy": 3.86}, "minus_measured": {"formation energy": -0.017, "cohesive energy": 0.04}, "volume_above_measured_percent": 0.8, "notes_on_the_results": {"notes": ["Its formation energy is from fcc Al (space group Fm-3m) and black As (space group Cmce, not its usual form)."]}}, {"method": "r²SCAN", "program": "ABINIT 10.8.3", "values": {"formation energy": -0.631}, "minus_measured": {"formation energy": -0.021}, "volume_above_measured_percent": 0.8, "notes_on_the_results": {"notes": ["Its formation energy is from fcc Al (space group Fm-3m) and black As (space group Cmce, not its usual form)."]}}, {"method": "r²SCAN+D3", "program": "our DFT code", "values": {"formation energy": -0.604}, "minus_measured": {"formation energy": 0.006}, "volume_above_measured_percent": -0.4, "vCPU_hours": 0.013, "longest_run": "Our DFT code, r²SCAN+D3 single point (2 atoms, 6×6×6 k-mesh, spin-polarised): 2 s on 4 vCPUs (Intel Xeon)"}, {"method": "r²SCAN+D4", "program": "our DFT code", "values": {"formation energy": -0.613}, "minus_measured": {"formation energy": -0.003}, "volume_above_measured_percent": -0.1, "vCPU_hours": 0.011, "longest_run": "Our DFT code, r²SCAN+D4 single point (2 atoms, 6×6×6 k-mesh, spin-polarised): 2 s on 4 vCPUs (Intel Xeon)"}, {"method": "r²SCAN+rVV10", "program": "our DFT code", "values": {"formation energy": -0.608, "cohesive energy": 4.01}, "minus_measured": {"formation energy": 0.002, "cohesive energy": 0.19}, "volume_above_measured_percent": 0.2, "vCPU_hours": 0.022, "longest_run": "Our DFT code, r²SCAN+rVV10 single point (2 atoms, 6×6×6 k-mesh, spin-polarised): 4 s on 4 vCPUs (Intel Xeon)"}, {"method": "r²SCAN-L", "program": "VASP 6.6.1", "notes": ["In our tests this functional took one or more elements, which it isn't run on, to energies that seem too low by over 0.1 eV per atom. A compound could do the same."], "values": {"formation energy": -0.598}, "minus_measured": {"formation energy": 0.012}, "volume_above_measured_percent": 1.0}, {"method": "SCAN", "program": "VASP 6.6.1", "values": {"formation energy": -0.606}, "minus_measured": {"formation energy": 0.004}, "volume_above_measured_percent": 0.5}], "hybrid functionals": [{"method": "B3LYP", "program": "our DFT code", "values": {"formation energy": -0.798}, "minus_measured": {"formation energy": -0.188}, "volume_above_measured_percent": 4.0, "vCPU_hours": 0.16, "longest_run": "Our DFT code, B3LYP relaxation (2 atoms, 5×5×5 k-mesh, 4 steps): 29 s on 16 vCPUs (Intel Xeon)"}, {"method": "HSE06", "program": "our DFT code", "values": {"formation energy": -0.615}, "minus_measured": {"formation energy": -0.005}, "volume_above_measured_percent": 1.2, "vCPU_hours": 0.069, "longest_run": "Our DFT code, HSE06 relaxation (2 atoms, 5×5×5 k-mesh, 3 steps): 7 s on 16 vCPUs (Intel Xeon)"}, {"method": "HSE06", "program": "VASP 6.6.1", "values": {"formation energy": -0.62}, "minus_measured": {"formation energy": -0.01}, "volume_above_measured_percent": 1.4}, {"method": "HSE06+D3", "program": "our DFT code", "values": {"formation energy": -0.547}, "minus_measured": {"formation energy": 0.063}, "volume_above_measured_percent": -2.4, "vCPU_hours": 0.15, "longest_run": "Our DFT code, HSE06 single point with band energies (2 atoms, 6×6×6 k-mesh, bands at 1 k-point): 17 s on 16 vCPUs (Intel Xeon)"}, {"method": "HSEsol", "program": "our DFT code", "values": {"formation energy": -0.606}, "minus_measured": {"formation energy": 0.004}, "volume_above_measured_percent": -0.5, "vCPU_hours": 0.068, "longest_run": "Our DFT code, HSEsol relaxation (2 atoms, 5×5×5 k-mesh, 3 steps): 8 s on 16 vCPUs (Intel Xeon)"}, {"method": "PBE0", "program": "our DFT code", "values": {"formation energy": -0.629}, "minus_measured": {"formation energy": -0.019}, "volume_above_measured_percent": 1.1, "vCPU_hours": 0.11, "longest_run": "Our DFT code, PBE0 single point with band energies (2 atoms, 6×6×6 k-mesh, bands at 1 k-point): 16 s on 16 vCPUs (Intel Xeon)"}, {"method": "r²SCAN0", "program": "our DFT code", "values": {"formation energy": -0.702}, "minus_measured": {"formation energy": -0.092}, "volume_above_measured_percent": -0.2, "vCPU_hours": 0.063, "longest_run": "Our DFT code, r²SCAN0 relaxation (2 atoms, 5×5×5 k-mesh, 3 steps): 6 s on 16 vCPUs (Intel Xeon)"}, {"method": "r²SCANh", "program": "our DFT code", "values": {"formation energy": -0.657}, "minus_measured": {"formation energy": -0.047}, "volume_above_measured_percent": 0.5, "vCPU_hours": 0.063, "longest_run": "Our DFT code, r²SCANh relaxation (2 atoms, 5×5×5 k-mesh, 3 steps): 7 s on 16 vCPUs (Intel Xeon)"}], "the RPA": [{"method": "RPA", "program": "VASP 6.6.1", "structure_from": "r²SCAN", "qualified_as": {"formation energy": "from grey As"}, "uncertainty_of_the_calculation": {"formation energy": 0.03, "cohesive energy": 0.05}, "notes": ["The RPA's orbitals, r²SCAN's and not PBEsol's, were chosen here partly because they matched measured energies and volumes slightly better, in tests that may have included this crystal."], "values": {"formation energy": -0.67, "cohesive energy": 3.69}, "minus_measured": {"formation energy": -0.06, "cohesive energy": -0.13}}], "quantum Monte Carlo and coupled clusters": [{"method": "AFQMC", "program": "Our DFT code; VASP 6.6.1", "structure_from": "r²SCAN", "uncertainty_of_the_calculation": {"cohesive energy": 0.06}, "notes": ["Our DFT code calculated the energy by auxiliary-field quantum Monte Carlo (AFQMC) for the structure that r²SCAN relaxed, in a supercell of 8 atoms at one k-point, with a basis made from PBEsol's orbitals. VASP carried it to the infinite crystal by the random-phase approximation (RPA) on Hartree–Fock orbitals."], "values": {"cohesive energy": 3.9}, "minus_measured": {"cohesive energy": 0.08}}, {"method": "diffusion Monte Carlo", "program": "QMCPACK 4.4.0; Quantum ESPRESSO 7.5", "structure_from": "r²SCAN", "uncertainty_of_the_calculation": {"cohesive energy": 0.07}, "values": {"cohesive energy": 3.82}, "minus_measured": {"cohesive energy": 0.0}, "notes_on_the_results": {"notes": ["The walks' statistics alone give an error of 0.013. In our tests this set-up bound four binary compounds of Mg or Al too weakly, by 0.05 to 0.12 eV per atom, so the cohesive energy of AlAs may be too low by about that much."]}}]}}